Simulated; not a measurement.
{"formula": "GdFeO3", "space_group": "Pnma", "property": "magnetic order and moments", "units": {}, "notes": ["A real order can be non-collinear, or repeat over a longer distance than any of the few arrangements that are calculated.", "A calculated order is given here only by its sort, so an antiferromagnetic one may have another pattern than the measured one.", "The measured volume is a single paper's, mostly at room temperature, and other papers' can differ from it by 1 or 2%.", "The starting structure is a measured one from the Crystallography Open Database, with 20 atoms in the primitive cell.", "The ground states with a U are in r²SCAN+U (U = 2.5 eV on Fe) and PBE+U (U = 3.5 eV on Fe).", "Each ground state has the lowest of a few collinear magnetic orders, which needn't be the real crystal's.", "A method without structure_from relaxed the crystal itself. Its time sums all of its runs on this crystal, with any search of magnetic orders. A method with structure_from starts from that ground state, whose runs its time leaves out, and so does one with relaxed_again_from, which then relaxes the crystal by its own method. Runs on elements and free atoms, which many crystals share, are mostly left out too. Machines differ, so like runs' times can differ severalfold. K-points are counted before symmetry."], "measured": [{"quantity": "magnetic order of Fe", "value": "antiferromagnetic", "conditions": "of the Fe moments, in a canted G-type pattern, by magnetisation measurements", "source": "quoted by Mendes et al., arXiv:2411.00770, 2024"}, {"quantity": "magnetic order of Gd", "value": "antiferromagnetic", "conditions": "of the Gd moments", "source": "quoted by Tarasenka et al., Small Methods, 2024"}], "calculated": {"the local density approximation": [{"method": "LDA, among collinear orders", "program": "our DFT code", "qualified_as": {"magnetic order of Fe": "undecided", "magnetic order of Gd": "undecided"}, "notes": ["The ground state's runs didn't search the filling of the open d or f shell, so a state of lower energy, perhaps with a gap, may have been missed."], "values": {"magnetic order of Fe": "ferrimagnetic", "magnetic order of Gd": "ferrimagnetic"}, "volume_above_measured_percent": -13.0, "vCPU_hours": 21, "longest_run": "Our DFT code, LDA relaxation (40 atoms, 96 k-points, spin-polarised, 8 steps): 8.8 min on 16 vCPUs (AMD EPYC)"}], "GGAs": [{"method": "BLYP, among collinear orders", "program": "our DFT code", "qualified_as": {"magnetic order of Fe": "undecided", "magnetic order of Gd": "undecided"}, "values": {"magnetic order of Fe": "antiferromagnetic", "magnetic order of Gd": "antiferromagnetic"}, "volume_above_measured_percent": 5.1, "vCPU_hours": 26, "longest_run": "Our DFT code, BLYP relaxation (20 atoms, 180 k-points, spin-polarised, 15 steps): 24 min on 16 vCPUs (AMD EPYC)"}, {"method": "PBE, among collinear orders", "program": "our DFT code", "qualified_as": {"magnetic order of Fe": "undecided", "magnetic order of Gd": "undecided"}, "values": {"magnetic order of Fe": "antiferromagnetic", "magnetic order of Gd": "antiferromagnetic"}, "volume_above_measured_percent": 1.6, "vCPU_hours": 9.1, "longest_run": "Our DFT code, PBE relaxation (20 atoms, 90 k-points, spin-polarised, 9 steps): 5.6 min on 16 vCPUs (Intel Xeon)"}, {"method": "PBEsol, among collinear orders", "program": "our DFT code", "qualified_as": {"magnetic order of Fe": "its energy against the other sort of order wasn't established", "magnetic order of Gd": "its energy against the other sort of order wasn't established"}, "values": {"magnetic order of Fe": "antiferromagnetic", "magnetic order of Gd": "antiferromagnetic"}, "volume_above_measured_percent": -2.7, "vCPU_hours": 25, "longest_run": "Our DFT code, PBEsol relaxation (20 atoms, 200 k-points, spin-polarised, 9 steps): 9.0 min on 16 vCPUs (AMD EPYC)"}, {"method": "revPBE, among collinear orders", "program": "our DFT code", "qualified_as": {"magnetic order of Fe": "undecided", "magnetic order of Gd": "undecided"}, "values": {"magnetic order of Fe": "antiferromagnetic", "magnetic order of Gd": "antiferromagnetic"}, "volume_above_measured_percent": 3.9, "vCPU_hours": 9.3, "longest_run": "Our DFT code, revPBE single point, with its SCF unconverged (20 atoms, 72 k-points, spin-polarised, light settings): 4.5 min on 4 vCPUs (AMD EPYC)"}, {"method": "RPBE, among collinear orders", "program": "our DFT code", "qualified_as": {"magnetic order of Fe": "undecided", "magnetic order of Gd": "undecided"}, "values": {"magnetic order of Fe": "antiferromagnetic", "magnetic order of Gd": "antiferromagnetic"}, "volume_above_measured_percent": 4.7, "vCPU_hours": 8.9, "longest_run": "Our DFT code, RPBE relaxation (20 atoms, 180 k-points, spin-polarised, 13 steps): 5.6 min on 16 vCPUs (Intel Xeon)"}], "GGAs with dispersion forces": [{"method": "BEEF-vdW, among collinear orders", "program": "VASP 6.6.1", "qualified_as": {"magnetic order of Fe": "undecided", "magnetic order of Gd": "undecided"}, "values": {"magnetic order of Fe": "antiferromagnetic", "magnetic order of Gd": "antiferromagnetic"}, "volume_above_measured_percent": 4.0}, {"method": "optB86b-vdW, among collinear orders", "program": "VASP 6.6.1", "values": {"magnetic order of Fe": "antiferromagnetic", "magnetic order of Gd": "antiferromagnetic"}, "volume_above_measured_percent": -0.6}, {"method": "optB88-vdW, among collinear orders", "program": "VASP 6.6.1", "qualified_as": {"magnetic order of Fe": "undecided", "magnetic order of Gd": "undecided"}, "values": {"magnetic order of Fe": "antiferromagnetic", "magnetic order of Gd": "antiferromagnetic"}, "volume_above_measured_percent": 0.6}, {"method": "PBE+D3, among collinear orders", "program": "our DFT code", "qualified_as": {"magnetic order of Fe": "undecided", "magnetic order of Gd": "undecided"}, "values": {"magnetic order of Fe": "antiferromagnetic", "magnetic order of Gd": "antiferromagnetic"}, "volume_above_measured_percent": -0.4, "vCPU_hours": 37, "longest_run": "Our DFT code, PBE+D3 relaxation (20 atoms, 90 k-points, spin-polarised, 8 steps): 8.1 min on 16 vCPUs (AMD EPYC)"}, {"method": "rev-vdW-DF2, among collinear orders", "program": "VASP 6.6.1", "qualified_as": {"magnetic order of Fe": "undecided", "magnetic order of Gd": "undecided"}, "values": {"magnetic order of Fe": "antiferromagnetic", "magnetic order of Gd": "antiferromagnetic"}, "volume_above_measured_percent": -0.4}, {"method": "revPBE+D3, among collinear orders", "program": "our DFT code", "qualified_as": {"magnetic order of Fe": "undecided", "magnetic order of Gd": "undecided"}, "values": {"magnetic order of Fe": "antiferromagnetic", "magnetic order of Gd": "antiferromagnetic"}, "volume_above_measured_percent": -0.1, "vCPU_hours": 17, "longest_run": "Our DFT code, revPBE+D3 relaxation (20 atoms, 200 k-points, spin-polarised, 9 steps): 5.8 min on 16 vCPUs (AMD EPYC)"}, {"method": "rVV10, among collinear orders", "program": "VASP 6.6.1", "qualified_as": {"magnetic order of Fe": "undecided", "magnetic order of Gd": "undecided"}, "values": {"magnetic order of Fe": "antiferromagnetic", "magnetic order of Gd": "antiferromagnetic"}, "volume_above_measured_percent": 2.7}, {"method": "vdW-DF2, among collinear orders", "program": "VASP 6.6.1", "qualified_as": {"magnetic order of Fe": "undecided", "magnetic order of Gd": "undecided"}, "values": {"magnetic order of Fe": "antiferromagnetic", "magnetic order of Gd": "antiferromagnetic"}, "volume_above_measured_percent": 8.4}, {"method": "vdW-DF3-opt2, among collinear orders", "program": "VASP 6.6.1", "values": {"magnetic order of Fe": "antiferromagnetic", "magnetic order of Gd": "antiferromagnetic"}, "volume_above_measured_percent": -0.8}], "meta-GGAs": [{"method": "LAK, among collinear orders", "program": "VASP 6.6.1", "qualified_as": {"magnetic order of Fe": "undecided", "magnetic order of Gd": "undecided"}, "values": {"magnetic order of Fe": "antiferromagnetic", "magnetic order of Gd": "antiferromagnetic"}, "volume_above_measured_percent": 2.7}, {"method": "r²SCAN+D3, among collinear orders", "program": "our DFT code", "qualified_as": {"magnetic order of Fe": "undecided", "magnetic order of Gd": "undecided"}, "values": {"magnetic order of Fe": "antiferromagnetic", "magnetic order of Gd": "antiferromagnetic"}, "volume_above_measured_percent": -1.2, "vCPU_hours": 8.5, "longest_run": "Our DFT code, r²SCAN+D3 relaxation (20 atoms, 36 k-points, spin-polarised, 6 steps): 2.8 min on 16 vCPUs (Intel Xeon)"}, {"method": "r²SCAN+D4, among collinear orders", "program": "our DFT code", "qualified_as": {"magnetic order of Fe": "undecided", "magnetic order of Gd": "undecided"}, "values": {"magnetic order of Fe": "antiferromagnetic", "magnetic order of Gd": "antiferromagnetic"}, "volume_above_measured_percent": -1.0, "vCPU_hours": 10, "longest_run": "Our DFT code, r²SCAN+D4 relaxation (20 atoms, 36 k-points, spin-polarised, 8 steps): 4.3 min on 16 vCPUs (AMD EPYC)"}, {"method": "r²SCAN+rVV10, among collinear orders", "program": "our DFT code", "qualified_as": {"magnetic order of Fe": "undecided", "magnetic order of Gd": "undecided"}, "values": {"magnetic order of Fe": "antiferromagnetic", "magnetic order of Gd": "antiferromagnetic"}, "volume_above_measured_percent": -1.2, "vCPU_hours": 9.7, "longest_run": "Our DFT code, r²SCAN+rVV10 single point (20 atoms, 180 k-points, spin-polarised): 2.0 min on 16 vCPUs (AMD EPYC)"}, {"method": "r²SCAN, among collinear orders", "program": "our DFT code", "qualified_as": {"magnetic order of Fe": "undecided", "magnetic order of Gd": "undecided"}, "values": {"magnetic order of Fe": "antiferromagnetic", "magnetic order of Gd": "antiferromagnetic"}, "volume_above_measured_percent": -0.3, "vCPU_hours": 8.0, "longest_run": "Our DFT code, r²SCAN relaxation (20 atoms, 36 k-points, spin-polarised, 8 steps): 3.0 min on 16 vCPUs (AMD EPYC)"}, {"method": "r²SCAN, among collinear orders", "program": "VASP 6.6.1", "values": {"magnetic order of Fe": "antiferromagnetic", "magnetic order of Gd": "antiferromagnetic"}, "volume_above_measured_percent": -0.3}], "functionals with a Hubbard U": [{"method": "PBE+U, among collinear orders", "program": "our DFT code", "values": {"magnetic order of Fe": "antiferromagnetic", "magnetic order of Gd": "antiferromagnetic"}, "volume_above_measured_percent": 3.0, "vCPU_hours": 9.3, "longest_run": "Our DFT code, PBE+U relaxation (20 atoms, 90 k-points, spin-polarised, 18 steps): 14 min on 16 vCPUs (AMD EPYC)"}, {"method": "r²SCAN+U, among collinear orders", "program": "our DFT code", "qualified_as": {"magnetic order of Fe": "undecided", "magnetic order of Gd": "undecided"}, "values": {"magnetic order of Fe": "antiferromagnetic", "magnetic order of Gd": "antiferromagnetic"}, "volume_above_measured_percent": 0.4, "vCPU_hours": 5.9, "longest_run": "Our DFT code, r²SCAN+U relaxation (20 atoms, 180 k-points, spin-polarised, 14 steps): 6.5 min on 16 vCPUs (AMD EPYC)"}], "hybrid functionals": [{"method": "B3LYP, among a few collinear orders from r²SCAN's search", "program": "our DFT code", "qualified_as": {"magnetic order of Fe": "undecided", "magnetic order of Gd": "undecided"}, "values": {"magnetic order of Fe": "antiferromagnetic", "magnetic order of Gd": "antiferromagnetic"}, "volume_above_measured_percent": 2.7, "vCPU_hours": 21, "longest_run": "Our DFT code, B3LYP relaxation (20 atoms, 24 k-points, spin-polarised, 6 steps): 18 min on 16 vCPUs (Intel Xeon)"}, {"method": "HSE06+D3, among a few collinear orders from r²SCAN's search", "program": "our DFT code", "qualified_as": {"magnetic order of Fe": "undecided", "magnetic order of Gd": "undecided"}, "values": {"magnetic order of Fe": "antiferromagnetic", "magnetic order of Gd": "antiferromagnetic"}, "volume_above_measured_percent": -2.3, "vCPU_hours": 18, "longest_run": "Our DFT code, HSE06+D3 relaxation (20 atoms, 24 k-points, spin-polarised, 5 steps): 8.5 min on 16 vCPUs (AMD EPYC)"}, {"method": "HSE06, among a few collinear orders from r²SCAN's search", "program": "our DFT code", "qualified_as": {"magnetic order of Fe": "undecided", "magnetic order of Gd": "undecided"}, "values": {"magnetic order of Fe": "antiferromagnetic", "magnetic order of Gd": "antiferromagnetic"}, "volume_above_measured_percent": -0.2, "vCPU_hours": 20, "longest_run": "Our DFT code, HSE06 relaxation (20 atoms, 24 k-points, spin-polarised, 6 steps): 16 min on 16 vCPUs (Intel Xeon)"}, {"method": "HSEsol, among a few collinear orders from r²SCAN's search", "program": "our DFT code", "qualified_as": {"magnetic order of Fe": "undecided", "magnetic order of Gd": "undecided"}, "values": {"magnetic order of Fe": "antiferromagnetic", "magnetic order of Gd": "antiferromagnetic"}, "volume_above_measured_percent": -2.7, "vCPU_hours": 18, "longest_run": "Our DFT code, HSEsol relaxation (20 atoms, 24 k-points, spin-polarised, 7 steps): 14 min on 16 vCPUs (AMD EPYC)"}, {"method": "PBE0, among a few collinear orders from r²SCAN's search", "program": "our DFT code", "qualified_as": {"magnetic order of Fe": "undecided", "magnetic order of Gd": "undecided"}, "values": {"magnetic order of Fe": "antiferromagnetic", "magnetic order of Gd": "antiferromagnetic"}, "volume_above_measured_percent": -0.2, "vCPU_hours": 16, "longest_run": "Our DFT code, PBE0 relaxation (20 atoms, 24 k-points, spin-polarised, 5 steps): 9.0 min on 16 vCPUs (AMD EPYC)"}, {"method": "r²SCAN0, among a few collinear orders from r²SCAN's search", "program": "our DFT code", "qualified_as": {"magnetic order of Fe": "undecided", "magnetic order of Gd": "undecided"}, "values": {"magnetic order of Fe": "antiferromagnetic", "magnetic order of Gd": "antiferromagnetic"}, "volume_above_measured_percent": -1.2, "vCPU_hours": 18, "longest_run": "Our DFT code, r²SCAN0 relaxation (20 atoms, 24 k-points, spin-polarised, 6 steps): 14 min on 16 vCPUs (AMD EPYC)"}, {"method": "r²SCANh, among a few collinear orders from r²SCAN's search", "program": "our DFT code", "qualified_as": {"magnetic order of Fe": "undecided", "magnetic order of Gd": "undecided"}, "values": {"magnetic order of Fe": "antiferromagnetic", "magnetic order of Gd": "antiferromagnetic"}, "volume_above_measured_percent": -0.7, "vCPU_hours": 15, "longest_run": "Our DFT code, r²SCANh relaxation (20 atoms, 24 k-points, spin-polarised, 4 steps): 6.3 min on 16 vCPUs (AMD EPYC)"}]}, "without_a_value": [{"methods": ["vdW-DF-cx in VASP"], "why": "It gave no result. It was stopped before it finished."}, {"methods": ["SCAN in VASP"], "why": "Our set-up doesn't run it."}, {"methods": ["revTPSS in VASP"], "why": "Our set-up doesn't run it."}, {"methods": ["MS2 in VASP"], "why": "Our set-up doesn't run it."}, {"methods": ["OFR2 in VASP"], "why": "Our set-up doesn't run it."}, {"methods": ["r²SCAN-L in VASP"], "why": "Our set-up doesn't run it."}]}